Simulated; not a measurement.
{"formula": "Ca2ZnSi2O7", "space_group": "P-42_1m", "property": "cell", "units": {"volume": "Å³ per atom", "a": "Å", "c": "Å"}, "notes": ["The measured volume is a single paper's, mostly at room temperature, and other papers' can differ from it by 1 or 2%.", "A calculated cell leaves out zero-point and thermal expansion, unless its method names them.", "The starting structure is a measured one from the Crystallography Open Database, with 24 atoms in the primitive cell.", "A method without structure_from relaxed the crystal itself. Its time sums all of its runs on this crystal, with any search of magnetic orders. A method with structure_from starts from that ground state, whose runs its time leaves out, and so does one with relaxed_again_from, which then relaxes the crystal by its own method. Runs on elements and free atoms, which many crystals share, are mostly left out too. Machines differ, so like runs' times can differ severalfold. K-points are counted before symmetry."], "measured": [{"quantity": "volume", "value": 12.8, "conditions": "at an unlisted temperature", "source": "Louisnathan, Zeitschrift für Kristallographie 130, 427, 1969; COD 9008187"}, {"quantity": "a", "value": 7.828, "conditions": "at an unlisted temperature", "source": "Louisnathan, Zeitschrift für Kristallographie 130, 427, 1969; COD 9008187"}, {"quantity": "c", "value": 5.014, "conditions": "at an unlisted temperature", "source": "Louisnathan, Zeitschrift für Kristallographie 130, 427, 1969; COD 9008187"}], "calculated": {"the local density approximation": [{"method": "LDA", "program": "dft", "values": {"volume": 12.12, "a": 7.7, "c": 4.907}, "minus_measured": {"volume": -0.68, "a": -0.128, "c": -0.107}, "volume_above_measured_percent": -5.3, "vCPU_hours": 0.18, "longest_run": "LDA single point with band energies (24 atoms, 45 k-points, bands at 43 k-points): 35 s on 4 vCPUs (Intel Xeon)"}], "GGAs": [{"method": "BLYP", "program": "dft", "values": {"volume": 13.48, "a": 7.963, "c": 5.104}, "minus_measured": {"volume": 0.68, "a": 0.135, "c": 0.09}, "volume_above_measured_percent": 5.3, "vCPU_hours": 0.16, "longest_run": "BLYP single point with band energies (24 atoms, 24 k-points, bands at 38 k-points): 30 s on 4 vCPUs (Intel Xeon)"}, {"method": "PBE", "program": "dft", "values": {"volume": 13.13, "a": 7.895, "c": 5.056}, "minus_measured": {"volume": 0.33, "a": 0.067, "c": 0.042}, "volume_above_measured_percent": 2.6, "vCPU_hours": 0.15, "longest_run": "PBE single point with band energies (24 atoms, 45 k-points, bands at 38 k-points): 35 s on 4 vCPUs (Intel Xeon)"}, {"method": "PBEsol", "program": "dft", "values": {"volume": 12.61, "a": 7.796, "c": 4.982}, "minus_measured": {"volume": -0.19, "a": -0.032, "c": -0.032}, "volume_above_measured_percent": -1.5, "vCPU_hours": 0.17, "longest_run": "PBEsol single point with band energies (24 atoms, 45 k-points, bands at 43 k-points): 36 s on 4 vCPUs (Intel Xeon)"}, {"method": "revPBE", "program": "dft", "values": {"volume": 13.52, "a": 7.966, "c": 5.115}, "minus_measured": {"volume": 0.72, "a": 0.138, "c": 0.101}, "volume_above_measured_percent": 5.6, "vCPU_hours": 0.17, "longest_run": "revPBE single point with band energies (24 atoms, 24 k-points, bands at 38 k-points): 33 s on 4 vCPUs (Intel Xeon)"}, {"method": "RPBE", "program": "dft", "values": {"volume": 13.65, "a": 7.989, "c": 5.134}, "minus_measured": {"volume": 0.85, "a": 0.161, "c": 0.12}, "volume_above_measured_percent": 6.7, "vCPU_hours": 0.18, "longest_run": "RPBE single point with band energies (24 atoms, 24 k-points, bands at 38 k-points): 34 s on 4 vCPUs (Intel Xeon)"}], "GGAs with dispersion forces": [{"method": "PBE+D3", "program": "dft", "values": {"volume": 12.78, "a": 7.83, "c": 5.003}, "minus_measured": {"volume": -0.02, "a": 0.002, "c": -0.011}, "volume_above_measured_percent": -0.2, "vCPU_hours": 0.14, "longest_run": "PBE+D3 single point with band energies (24 atoms, 45 k-points, bands at 38 k-points): 30 s on 4 vCPUs (Intel Xeon)"}, {"method": "revPBE+D3", "program": "dft", "values": {"volume": 12.81, "a": 7.834, "c": 5.011}, "minus_measured": {"volume": 0.01, "a": 0.006, "c": -0.003}, "volume_above_measured_percent": 0.1, "vCPU_hours": 0.16, "longest_run": "revPBE+D3 single point with band energies (24 atoms, 45 k-points, bands at 38 k-points): 30 s on 4 vCPUs (Intel Xeon)"}], "meta-GGAs": [{"method": "r²SCAN", "program": "dft", "values": {"volume": 12.69, "a": 7.81, "c": 4.992}, "minus_measured": {"volume": -0.11, "a": -0.018, "c": -0.022}, "volume_above_measured_percent": -0.9, "vCPU_hours": 0.19, "longest_run": "r²SCAN single point (24 atoms, 45 k-points, spin-polarised): 20 s on 4 vCPUs (Intel Xeon)"}, {"method": "r²SCAN+D3", "program": "dft", "values": {"volume": 12.53, "a": 7.779, "c": 4.969}, "minus_measured": {"volume": -0.27, "a": -0.049, "c": -0.045}, "volume_above_measured_percent": -2.1, "vCPU_hours": 0.21, "longest_run": "r²SCAN+D3 single point (24 atoms, 45 k-points, spin-polarised): 24 s on 4 vCPUs (Intel Xeon)"}, {"method": "r²SCAN+D4", "program": "dft", "values": {"volume": 12.57, "a": 7.786, "c": 4.975}, "minus_measured": {"volume": -0.23, "a": -0.042, "c": -0.039}, "volume_above_measured_percent": -1.8, "vCPU_hours": 0.17, "longest_run": "r²SCAN+D4 single point (24 atoms, 45 k-points, spin-polarised): 29 s on 4 vCPUs (Intel Xeon)"}, {"method": "r²SCAN+rVV10", "program": "dft", "values": {"volume": 12.54, "a": 7.782, "c": 4.971}, "minus_measured": {"volume": -0.26, "a": -0.046, "c": -0.043}, "volume_above_measured_percent": -2.0, "vCPU_hours": 0.18, "longest_run": "r²SCAN+rVV10 single point with band energies (24 atoms, 45 k-points, bands at 13 k-points): 21 s on 4 vCPUs (AMD EPYC)"}], "hybrid functionals": [{"method": "B3LYP", "program": "dft", "values": {"volume": 13.1, "a": 7.89, "c": 5.05}, "minus_measured": {"volume": 0.3, "a": 0.062, "c": 0.036}, "volume_above_measured_percent": 2.3, "vCPU_hours": 0.39, "longest_run": "B3LYP relaxation (24 atoms, 12 k-points, 7 steps): 31 s on 16 vCPUs (AMD EPYC)"}, {"method": "HSE06", "program": "dft", "values": {"volume": 12.82, "a": 7.834, "c": 5.011}, "minus_measured": {"volume": 0.02, "a": 0.006, "c": -0.003}, "volume_above_measured_percent": 0.1, "vCPU_hours": 0.44, "longest_run": "HSE06 relaxation (24 atoms, 12 k-points, 6 steps): 38 s on 16 vCPUs (Intel Xeon)"}, {"method": "HSE06+D3", "program": "dft", "values": {"volume": 12.43, "a": 7.76, "c": 4.956}, "minus_measured": {"volume": -0.37, "a": -0.068, "c": -0.058}, "volume_above_measured_percent": -2.9, "vCPU_hours": 0.48, "longest_run": "HSE06+D3 relaxation (24 atoms, 12 k-points, 5 steps): 35 s on 16 vCPUs (AMD EPYC)"}, {"method": "HSEsol", "program": "dft", "values": {"volume": 12.45, "a": 7.763, "c": 4.958}, "minus_measured": {"volume": -0.35, "a": -0.065, "c": -0.056}, "volume_above_measured_percent": -2.8, "vCPU_hours": 1.4, "longest_run": "HSEsol relaxation (24 atoms, 12 k-points, 8 steps): 3.9 min on 16 vCPUs (AMD EPYC)"}, {"method": "PBE0", "program": "dft", "values": {"volume": 12.8, "a": 7.831, "c": 5.009}, "minus_measured": {"volume": 0.0, "a": 0.003, "c": -0.005}, "volume_above_measured_percent": 0.0, "vCPU_hours": 0.45, "longest_run": "PBE0 relaxation (24 atoms, 12 k-points, 6 steps): 40 s on 16 vCPUs (AMD EPYC)"}, {"method": "r²SCAN0", "program": "dft", "values": {"volume": 12.54, "a": 7.779, "c": 4.975}, "minus_measured": {"volume": -0.26, "a": -0.049, "c": -0.039}, "volume_above_measured_percent": -2.0, "vCPU_hours": 0.45, "longest_run": "r²SCAN0 relaxation (24 atoms, 12 k-points, 5 steps): 25 s on 16 vCPUs (AMD EPYC)"}, {"method": "r²SCANh", "program": "dft", "values": {"volume": 12.63, "a": 7.797, "c": 4.985}, "minus_measured": {"volume": -0.17, "a": -0.031, "c": -0.029}, "volume_above_measured_percent": -1.4, "vCPU_hours": 0.44, "longest_run": "r²SCANh relaxation (24 atoms, 12 k-points, 5 steps): 36 s on 16 vCPUs (AMD EPYC)"}]}}